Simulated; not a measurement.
{"formula": "Ni", "space_group": "Fm-3m", "property": "magnetic order and moments", "units": {"net spin moment": "μB per formula unit"}, "notes": ["A real order can be non-collinear, or repeat over a longer distance than any of the few arrangements that are calculated.", "A measured moment includes the orbital part, which a calculation without spin–orbit coupling leaves out.", "The measured volume is a single paper's, mostly at room temperature, and other papers' can differ from it by 1 or 2%.", "A ground state's magnetic order is among collinear orders.", "A ground state's net spin moment is of the spins alone.", "A hybrid's magnetic order is among a few collinear orders from r²SCAN's search.", "The starting structure is a measured one from the Crystallography Open Database, with 1 atom in the primitive cell.", "Each ground state has the lowest of a few collinear magnetic orders, which needn't be the real crystal's.", "A method without structure_from relaxed the crystal itself. Its time sums all of its runs on this crystal, with any search of magnetic orders. A method with structure_from starts from that ground state, whose runs its time leaves out, and so does one with relaxed_again_from, which then relaxes the crystal by its own method. Runs on elements and free atoms, which many crystals share, are mostly left out too. Machines differ, so like runs' times can differ severalfold. K-points are counted before symmetry."], "measured": [{"quantity": "magnetic order", "value": "ferromagnetic", "source": "quoted by Roman et al., arXiv:0905.0152, 2009"}, {"quantity": "net moment", "value": 0.616, "conditions": "extrapolated to 0 K", "source": "quoted by Jones et al., arXiv:2203.11238, 2022"}], "calculated": {"the local density approximation": [{"method": "LDA", "program": "our DFT code", "values": {"magnetic order": "ferromagnetic", "net spin moment": 0.61}, "minus_measured": {"net spin moment": -0.01}, "volume_above_measured_percent": -8.3, "vCPU_hours": 0.12, "longest_run": "Our DFT code, LDA single point (4 atoms, 1,728 k-points, spin-polarised, light settings): 26 s on 4 vCPUs (AMD EPYC)"}], "GGAs": [{"method": "AM05", "program": "VASP 6.6.1", "values": {"magnetic order": "ferromagnetic", "net spin moment": 0.64}, "minus_measured": {"net spin moment": 0.02}, "volume_above_measured_percent": -5.3}, {"method": "BLYP", "program": "our DFT code", "values": {"magnetic order": "ferromagnetic", "net spin moment": 0.63}, "minus_measured": {"net spin moment": 0.01}, "volume_above_measured_percent": 4.6, "vCPU_hours": 0.26, "longest_run": "Our DFT code, BLYP single point (4 atoms, 1,728 k-points, spin-polarised, light settings): 27 s on 16 vCPUs (AMD EPYC)"}, {"method": "PBE", "program": "our DFT code", "values": {"magnetic order": "ferromagnetic", "net spin moment": 0.64}, "minus_measured": {"net spin moment": 0.02}, "volume_above_measured_percent": -0.5, "vCPU_hours": 0.19, "longest_run": "Our DFT code, PBE single point (4 atoms, 1,728 k-points, spin-polarised, light settings): 25 s on 4 vCPUs (Intel Xeon)"}, {"method": "PBEsol", "program": "our DFT code", "values": {"magnetic order": "ferromagnetic", "net spin moment": 0.63}, "minus_measured": {"net spin moment": 0.01}, "volume_above_measured_percent": -5.1, "vCPU_hours": 0.13, "longest_run": "Our DFT code, PBEsol single point (4 atoms, 1,728 k-points, spin-polarised, light settings): 13 s on 16 vCPUs (AMD EPYC)"}, {"method": "revPBE", "program": "our DFT code", "values": {"magnetic order": "ferromagnetic", "net spin moment": 0.66}, "minus_measured": {"net spin moment": 0.04}, "volume_above_measured_percent": 1.6, "vCPU_hours": 0.2, "longest_run": "Our DFT code, revPBE single point (4 atoms, 1,728 k-points, spin-polarised, light settings): 14 s on 16 vCPUs (AMD EPYC)"}, {"method": "RPBE", "program": "our DFT code", "values": {"magnetic order": "ferromagnetic", "net spin moment": 0.66}, "minus_measured": {"net spin moment": 0.04}, "volume_above_measured_percent": 2.5, "vCPU_hours": 0.23, "longest_run": "Our DFT code, RPBE relaxation (1 atom, 20×20×20 k-mesh, spin-polarised, 5 steps): 17 s on 4 vCPUs (Intel Xeon)"}], "GGAs with dispersion forces": [{"method": "BEEF-vdW", "program": "VASP 6.6.1", "values": {"magnetic order": "ferromagnetic", "net spin moment": 0.67}, "minus_measured": {"net spin moment": 0.05}, "volume_above_measured_percent": 1.9}, {"method": "optB86b-vdW", "program": "VASP 6.6.1", "values": {"magnetic order": "ferromagnetic", "net spin moment": 0.64}, "minus_measured": {"net spin moment": 0.02}, "volume_above_measured_percent": -2.9}, {"method": "optB88-vdW", "program": "VASP 6.6.1", "values": {"magnetic order": "ferromagnetic", "net spin moment": 0.6}, "minus_measured": {"net spin moment": -0.02}, "volume_above_measured_percent": -1.0}, {"method": "PBE+D3", "program": "our DFT code", "values": {"magnetic order": "ferromagnetic", "net spin moment": 0.64}, "minus_measured": {"net spin moment": 0.02}, "volume_above_measured_percent": -3.9, "vCPU_hours": 0.17, "longest_run": "Our DFT code, PBE+D3 single point (4 atoms, 1,728 k-points, spin-polarised, light settings): 14 s on 4 vCPUs (AMD EPYC)"}, {"method": "rev-vdW-DF2", "program": "VASP 6.6.1", "values": {"magnetic order": "ferromagnetic", "net spin moment": 0.6}, "minus_measured": {"net spin moment": -0.02}, "volume_above_measured_percent": -2.6}, {"method": "revPBE+D3", "program": "our DFT code", "values": {"magnetic order": "ferromagnetic", "net spin moment": 0.64}, "minus_measured": {"net spin moment": 0.02}, "volume_above_measured_percent": -5.1, "vCPU_hours": 0.19, "longest_run": "Our DFT code, revPBE+D3 single point (4 atoms, 1,372 k-points, spin-polarised, light settings): 18 s on 4 vCPUs (Intel Xeon)"}, {"method": "rVV10", "program": "VASP 6.6.1", "values": {"magnetic order": "ferromagnetic", "net spin moment": 0.62}, "minus_measured": {"net spin moment": 0.0}, "volume_above_measured_percent": 1.1}, {"method": "vdW-DF-cx", "program": "VASP 6.6.1", "values": {"magnetic order": "ferromagnetic", "net spin moment": 0.64}, "minus_measured": {"net spin moment": 0.02}, "volume_above_measured_percent": -4.3}, {"method": "vdW-DF2", "program": "VASP 6.6.1", "values": {"magnetic order": "ferromagnetic", "net spin moment": 0.62}, "minus_measured": {"net spin moment": 0.0}, "volume_above_measured_percent": 7.9}, {"method": "vdW-DF3-opt2", "program": "VASP 6.6.1", "values": {"magnetic order": "ferromagnetic", "net spin moment": 0.64}, "minus_measured": {"net spin moment": 0.02}, "volume_above_measured_percent": -2.8}], "meta-GGAs": [{"method": "LAK", "program": "VASP 6.6.1", "values": {"magnetic order": "ferromagnetic", "net spin moment": 0.85}, "minus_measured": {"net spin moment": 0.23}, "volume_above_measured_percent": 2.5}, {"method": "MS2", "program": "VASP 6.6.1", "notes": ["In our tests on magnetic metals, MS2's runs in VASP on one structure settled in states up to 0.17 eV per atom apart."], "values": {"magnetic order": "ferromagnetic", "net spin moment": 0.8}, "minus_measured": {"net spin moment": 0.18}, "volume_above_measured_percent": -4.4}, {"method": "OFR2", "program": "VASP 6.6.1", "values": {"magnetic order": "ferromagnetic", "net spin moment": 0.66}, "minus_measured": {"net spin moment": 0.04}, "volume_above_measured_percent": -4.9}, {"method": "revTPSS", "program": "VASP 6.6.1", "values": {"magnetic order": "ferromagnetic", "net spin moment": 0.66}, "minus_measured": {"net spin moment": 0.04}, "volume_above_measured_percent": -5.5}, {"method": "r²SCAN", "program": "our DFT code", "notes": ["In our tests r²SCAN made most magnetic metals' net moments too large, a few by over half. A weak moment can be several times too large, and even a large one may not be real."], "values": {"magnetic order": "ferromagnetic", "net spin moment": 0.74}, "minus_measured": {"net spin moment": 0.12}, "volume_above_measured_percent": -3.8, "vCPU_hours": 0.26, "longest_run": "Our DFT code, r²SCAN relaxation (2 atoms, 10,976 k-points, spin-polarised, 5 steps): 27 s on 16 vCPUs (Intel Xeon)"}, {"method": "r²SCAN", "program": "VASP 6.6.1", "notes": ["In our tests r²SCAN made most magnetic metals' net moments too large, a few by over half. A weak moment can be several times too large, and even a large one may not be real."], "values": {"magnetic order": "ferromagnetic", "net spin moment": 0.75}, "minus_measured": {"net spin moment": 0.13}, "volume_above_measured_percent": -4.0}, {"method": "r²SCAN+D3", "program": "our DFT code", "notes": ["In our tests, without D3, r²SCAN made most magnetic metals' net moments too large, a few by over half. A weak moment can be several times too large, and even a large one may not be real."], "values": {"magnetic order": "ferromagnetic", "net spin moment": 0.74}, "minus_measured": {"net spin moment": 0.12}, "volume_above_measured_percent": -5.3, "vCPU_hours": 0.19, "longest_run": "Our DFT code, r²SCAN+D3 relaxation (2 atoms, 4,000 k-points, spin-polarised, 5 steps): 21 s on 4 vCPUs (AMD EPYC)"}, {"method": "r²SCAN+D4", "program": "our DFT code", "notes": ["In our tests, without D4, r²SCAN made most magnetic metals' net moments too large, a few by over half. A weak moment can be several times too large, and even a large one may not be real."], "values": {"magnetic order": "ferromagnetic", "net spin moment": 0.74}, "minus_measured": {"net spin moment": 0.12}, "volume_above_measured_percent": -4.7, "vCPU_hours": 0.17, "longest_run": "Our DFT code, r²SCAN+D4 relaxation (2 atoms, 4,000 k-points, spin-polarised, 5 steps): 21 s on 4 vCPUs (AMD EPYC)"}, {"method": "r²SCAN+rVV10", "program": "our DFT code", "notes": ["In our tests, without rVV10, r²SCAN made most magnetic metals' net moments too large, a few by over half. A weak moment can be several times too large, and even a large one may not be real."], "values": {"magnetic order": "ferromagnetic", "net spin moment": 0.74}, "minus_measured": {"net spin moment": 0.12}, "volume_above_measured_percent": -4.9, "vCPU_hours": 0.25, "longest_run": "Our DFT code, r²SCAN+rVV10 relaxation (1 atom, 20×20×20 k-mesh, spin-polarised, 5 steps): 32 s on 4 vCPUs (Intel Xeon)"}], "hybrid functionals": [{"method": "B3LYP", "program": "our DFT code", "notes": ["In a magnetic alloy or element, B3LYP has several states of the d orbitals, and one of lower symmetry may lie below this one. In our tests in HSE06 one did in four of eight such metals, by 0.04 to 0.21 eV per atom. Opposed spins can themselves lower the symmetry and reach such a state, so the difference between the two orders may be off by as much."], "values": {"magnetic order": "ferromagnetic", "net spin moment": 0.78}, "minus_measured": {"net spin moment": 0.16}, "volume_above_measured_percent": 2.1, "vCPU_hours": 10, "longest_run": "Our DFT code, B3LYP relaxation (2 atoms, 2,048 k-points, spin-polarised, 9 steps): 17 min on 16 vCPUs (AMD EPYC)"}, {"method": "HSE06", "program": "our DFT code", "notes": ["In a magnetic alloy or element, HSE06 has several states of the d orbitals, and one of lower symmetry may lie below this one. In our tests in HSE06 one did in four of eight such metals, by 0.04 to 0.21 eV per atom. Opposed spins can themselves lower the symmetry and reach such a state, so the difference between the two orders may be off by as much."], "values": {"magnetic order": "ferromagnetic", "net spin moment": 0.92}, "minus_measured": {"net spin moment": 0.3}, "volume_above_measured_percent": -1.2, "vCPU_hours": 7.9, "longest_run": "Our DFT code, HSE06 relaxation (2 atoms, 2,048 k-points, spin-polarised, 8 steps): 13 min on 16 vCPUs (AMD EPYC)"}, {"method": "HSE06+D3", "program": "our DFT code", "notes": ["In a magnetic alloy or element, HSE06+D3 has several states of the d orbitals, and one of lower symmetry may lie below this one. In our tests in HSE06 one did in four of eight such metals, by 0.04 to 0.21 eV per atom. Opposed spins can themselves lower the symmetry and reach such a state, so the difference between the two orders may be off by as much."], "values": {"magnetic order": "ferromagnetic", "net spin moment": 0.84}, "minus_measured": {"net spin moment": 0.22}, "volume_above_measured_percent": -5.9, "vCPU_hours": 8.0, "longest_run": "Our DFT code, HSE06+D3 relaxation (2 atoms, 2,048 k-points, spin-polarised, 8 steps): 18 min on 16 vCPUs (AMD EPYC)"}, {"method": "HSEsol", "program": "our DFT code", "notes": ["In a magnetic alloy or element, HSEsol has several states of the d orbitals, and one of lower symmetry may lie below this one. In our tests in HSE06 one did in four of eight such metals, by 0.04 to 0.21 eV per atom. Opposed spins can themselves lower the symmetry and reach such a state, so the difference between the two orders may be off by as much."], "values": {"magnetic order": "ferromagnetic", "net spin moment": 0.83}, "minus_measured": {"net spin moment": 0.21}, "volume_above_measured_percent": -5.3, "vCPU_hours": 6.1, "longest_run": "Our DFT code, HSEsol relaxation (2 atoms, 2,048 k-points, spin-polarised, 7 steps): 10 min on 16 vCPUs (AMD EPYC)"}, {"method": "PBE0", "program": "our DFT code", "notes": ["In a magnetic alloy or element, PBE0 has several states of the d orbitals, and one of lower symmetry may lie below this one. In our tests in HSE06 one did in four of eight such metals, by 0.04 to 0.21 eV per atom. Opposed spins can themselves lower the symmetry and reach such a state, so the difference between the two orders may be off by as much."], "values": {"magnetic order": "ferromagnetic", "net spin moment": 0.93}, "minus_measured": {"net spin moment": 0.31}, "volume_above_measured_percent": -1.3, "vCPU_hours": 8.9, "longest_run": "Our DFT code, PBE0 relaxation (2 atoms, 2,048 k-points, spin-polarised, 8 steps): 14 min on 16 vCPUs (AMD EPYC)"}, {"method": "r²SCAN0", "program": "our DFT code", "qualified_as": {"net spin moment": "in its own antiferromagnetic order"}, "notes": ["In a magnetic alloy or element, r²SCAN0 has several states of the d orbitals, and one of lower symmetry may lie below this one. In our tests in HSE06 one did in four of eight such metals, by 0.04 to 0.21 eV per atom. Opposed spins can themselves lower the symmetry and reach such a state, so the difference between the two orders may be off by as much."], "values": {"magnetic order": "antiferromagnetic", "net spin moment": 0.0}, "minus_measured": {"net spin moment": -0.62}, "volume_above_measured_percent": 9.5, "vCPU_hours": 13, "longest_run": "Our DFT code, r²SCAN0 relaxation (2 atoms, 2,048 k-points, spin-polarised, 11 steps): 26 min on 16 vCPUs (AMD EPYC)"}, {"method": "r²SCANh", "program": "our DFT code", "notes": ["In a magnetic alloy or element, r²SCANh has several states of the d orbitals, and one of lower symmetry may lie below this one. In our tests in HSE06 one did in four of eight such metals, by 0.04 to 0.21 eV per atom. Opposed spins can themselves lower the symmetry and reach such a state, so the difference between the two orders may be off by as much."], "values": {"magnetic order": "ferromagnetic", "net spin moment": 0.81}, "minus_measured": {"net spin moment": 0.19}, "volume_above_measured_percent": -3.9, "vCPU_hours": 5.8, "longest_run": "Our DFT code, r²SCANh relaxation (2 atoms, 2,048 k-points, spin-polarised, 5 steps): 9.3 min on 16 vCPUs (Intel Xeon)"}]}, "without_a_value": [{"methods": ["PBE+U in our DFT code"], "why": "Our set-up doesn't run it: PBE+U's Hubbard U and elements' energies were fitted to oxides, and don't hold in an alloy."}, {"methods": ["SCAN in VASP"], "why": "Our set-up doesn't run it."}]}